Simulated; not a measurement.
{"formula": "YRh", "space_group": "Pm-3m", "property": "formation and cohesive energy", "units": {"formation energy": "eV per atom", "cohesive energy": "eV per atom"}, "notes": ["A measured enthalpy of formation is usually for about 298 K, and from the elements in their standard states. It includes zero-point motion and the heat that the compound and its elements take up from 0 K, which a calculated formation energy leaves out.", "The measured volume is a single paper's, mostly at room temperature, and other papers' can differ from it by 1 or 2%.", "The starting structure is a measured one from the Crystallography Open Database, with 2 atoms in the primitive cell.", "Each ground state has the lowest of a few collinear magnetic orders, which needn't be the real crystal's.", "A method without structure_from relaxed the crystal itself. Its time sums all of its runs on this crystal, with any search of magnetic orders. A method with structure_from starts from that ground state, whose runs its time leaves out, and so does one with relaxed_again_from, which then relaxes the crystal by its own method. Runs on elements and free atoms, which many crystals share, are mostly left out too. Machines differ, so like runs' times can differ severalfold. K-points are counted before symmetry."], "measured": [{"quantity": "enthalpy of formation", "value": -0.789, "conditions": "give or take 0.035, by direct-synthesis calorimetry, taken here to be of the form with space group Pm-3m", "source": "Selhaoui and Kleppa, Journal de Chimie Physique et de Physico-Chimie Biologique, 1993"}, {"quantity": "cohesive energy", "value": 5.86, "conditions": "as an enthalpy, which we made from the first enthalpy of formation above and the elements' measured enthalpies of atomisation at 298 K", "source": "for the elements, Li, A Compendium of Geochemistry, 2000, Table I-2, mostly from the NBS tables of 1982", "remark": "Vibrations, and the free atoms' spin–orbit coupling, usually put such a value below the cohesive energy that is calculated without them, most of all with light or with heavy elements."}], "calculated": {"learned potentials": [{"method": "MACE-MPA-0 (a learned potential that was trained on PBE), at its own relaxed structure and not DFT's", "program": "UPET 0.3.1; MACE 0.3.16; ASE 3.30", "values": {"formation energy": -0.85}, "minus_measured": {"formation energy": -0.061}, "vCPU_hours": 0.21, "longest_run": "The learned potentials MACE-MPA-0, PET-MAD, PET-OMat and PET-OMATPES, relaxation in each (36 atoms): 41 s on 4 vCPUs (Intel Xeon)", "time_is_shared_with": ["PET-MAD", "PET-OMATPES", "PET-OMat"]}, {"method": "PET-MAD (a learned potential that was trained on r²SCAN), at its own relaxed structure and not DFT's", "program": "UPET 0.3.1; MACE 0.3.16; ASE 3.30", "values": {"formation energy": -0.907}, "minus_measured": {"formation energy": -0.118}, "vCPU_hours": 0.21, "longest_run": "The learned potentials MACE-MPA-0, PET-MAD, PET-OMat and PET-OMATPES, relaxation in each (36 atoms): 41 s on 4 vCPUs (Intel Xeon)", "time_is_shared_with": ["PET-OMATPES", "PET-OMat", "MACE-MPA-0"]}, {"method": "PET-OMat (a learned potential that was trained on PBE), at its own relaxed structure and not DFT's", "program": "UPET 0.3.1; MACE 0.3.16; ASE 3.30", "values": {"formation energy": -0.84}, "minus_measured": {"formation energy": -0.051}, "vCPU_hours": 0.21, "longest_run": "The learned potentials MACE-MPA-0, PET-MAD, PET-OMat and PET-OMATPES, relaxation in each (36 atoms): 41 s on 4 vCPUs (Intel Xeon)", "time_is_shared_with": ["PET-MAD", "PET-OMATPES", "MACE-MPA-0"]}, {"method": "PET-OMATPES (a learned potential that was trained on r²SCAN), at its own relaxed structure and not DFT's", "program": "UPET 0.3.1; MACE 0.3.16; ASE 3.30", "values": {"formation energy": -0.898}, "minus_measured": {"formation energy": -0.109}, "vCPU_hours": 0.21, "longest_run": "The learned potentials MACE-MPA-0, PET-MAD, PET-OMat and PET-OMATPES, relaxation in each (36 atoms): 41 s on 4 vCPUs (Intel Xeon)", "time_is_shared_with": ["PET-MAD", "PET-OMat", "MACE-MPA-0"]}], "the local density approximation": [{"method": "LDA", "program": "our DFT code", "notes": ["Its PAW files were made for PBE, and in tests two programs' LDA formation energies typically differed by 0.01 eV per atom, and by 0.02 in oxides."], "values": {"formation energy": -0.828}, "minus_measured": {"formation energy": -0.039}, "volume_above_measured_percent": -4.9, "magnetic_order": "none", "vCPU_hours": 0.027, "longest_run": "Our DFT code, LDA relaxation (2 atoms, 5,488 k-points, 2 steps): 6 s on 4 vCPUs (Intel Xeon)"}], "GGAs": [{"method": "BLYP", "program": "our DFT code", "values": {"formation energy": -0.972}, "minus_measured": {"formation energy": -0.183}, "volume_above_measured_percent": 6.9, "magnetic_order": "none", "vCPU_hours": 0.03, "longest_run": "Our DFT code, BLYP relaxation (2 atoms, 5,324 k-points, 4 steps): 8 s on 4 vCPUs (Intel Xeon)"}, {"method": "PBE", "program": "VASP 6.6.1", "values": {"formation energy": -0.831}, "minus_measured": {"formation energy": -0.042}, "volume_above_measured_percent": 2.4, "magnetic_order": "none"}, {"method": "PBE", "program": "our DFT code", "values": {"formation energy": -0.833}, "minus_measured": {"formation energy": -0.044}, "volume_above_measured_percent": 2.4, "magnetic_order": "none", "vCPU_hours": 0.024, "longest_run": "Our DFT code, PBE relaxation (2 atoms, 2,916 k-points, 4 steps): 4 s on 4 vCPUs (AMD EPYC)"}, {"method": "PBEsol", "program": "our DFT code", "values": {"formation energy": -0.805}, "minus_measured": {"formation energy": -0.016}, "volume_above_measured_percent": -2.1, "magnetic_order": "none", "vCPU_hours": 0.026, "longest_run": "Our DFT code, PBEsol relaxation (2 atoms, 5,488 k-points, 4 steps): 5 s on 4 vCPUs (AMD EPYC)"}, {"method": "PBEsol", "program": "VASP 6.6.1", "values": {"formation energy": -0.801}, "minus_measured": {"formation energy": -0.012}, "volume_above_measured_percent": -2.0, "magnetic_order": "none"}, {"method": "revPBE", "program": "our DFT code", "values": {"formation energy": -0.827}, "minus_measured": {"formation energy": -0.038}, "volume_above_measured_percent": 4.3, "magnetic_order": "none", "vCPU_hours": 0.026, "longest_run": "Our DFT code, revPBE relaxation (2 atoms, 5,324 k-points, 4 steps): 5 s on 4 vCPUs (AMD EPYC)"}, {"method": "RPBE", "program": "our DFT code", "values": {"formation energy": -0.826}, "minus_measured": {"formation energy": -0.037}, "volume_above_measured_percent": 5.1, "magnetic_order": "none", "vCPU_hours": 0.028, "longest_run": "Our DFT code, RPBE relaxation (2 atoms, 5,324 k-points, 4 steps): 8 s on 4 vCPUs (Intel Xeon)"}], "GGAs with dispersion forces": [{"method": "BEEF-vdW", "program": "VASP 6.6.1", "values": {"formation energy": -0.884}, "minus_measured": {"formation energy": -0.095}, "volume_above_measured_percent": 3.7, "magnetic_order": "none"}, {"method": "optB86b-vdW", "program": "VASP 6.6.1", "values": {"formation energy": -0.859}, "minus_measured": {"formation energy": -0.07}, "volume_above_measured_percent": -0.3, "magnetic_order": "none"}, {"method": "PBE+D3", "program": "our DFT code", "values": {"formation energy": -0.84}, "minus_measured": {"formation energy": -0.051}, "volume_above_measured_percent": -1.4, "magnetic_order": "none", "vCPU_hours": 0.026, "longest_run": "Our DFT code, PBE+D3 relaxation (2 atoms, 5,488 k-points, 4 steps): 5 s on 4 vCPUs (AMD EPYC)"}, {"method": "rev-vdW-DF2", "program": "VASP 6.6.1", "values": {"formation energy": -0.863}, "minus_measured": {"formation energy": -0.074}, "volume_above_measured_percent": 0.1, "magnetic_order": "none"}, {"method": "revPBE+D3", "program": "our DFT code", "values": {"formation energy": -0.827}, "minus_measured": {"formation energy": -0.038}, "volume_above_measured_percent": -2.7, "magnetic_order": "none", "vCPU_hours": 0.027, "longest_run": "Our DFT code, revPBE+D3 relaxation (2 atoms, 5,488 k-points, 4 steps): 5 s on 4 vCPUs (AMD EPYC)"}, {"method": "rVV10", "program": "VASP 6.6.1", "values": {"formation energy": -0.861}, "minus_measured": {"formation energy": -0.072}, "volume_above_measured_percent": 4.2, "magnetic_order": "none"}, {"method": "vdW-DF-cx", "program": "VASP 6.6.1", "values": {"formation energy": -0.836}, "minus_measured": {"formation energy": -0.047}, "volume_above_measured_percent": -2.3, "magnetic_order": "none"}, {"method": "vdW-DF2", "program": "VASP 6.6.1", "values": {"formation energy": -0.991}, "minus_measured": {"formation energy": -0.202}, "volume_above_measured_percent": 9.6, "magnetic_order": "none"}, {"method": "vdW-DF3-opt2", "program": "VASP 6.6.1", "values": {"formation energy": -0.864}, "minus_measured": {"formation energy": -0.075}, "volume_above_measured_percent": -0.3, "magnetic_order": "none"}, {"method": "BEEF-vdW, with its ensemble's spread", "program": "VASP 6.6.1", "relaxed_again_from": "r²SCAN", "uncertainty_of_the_calculation": {"formation energy": 0.15}, "values": {"formation energy": -0.884}, "minus_measured": {"formation energy": -0.095}}], "meta-GGAs": [{"method": "LAK", "program": "VASP 6.6.1", "notes": ["Its formation energy is from hcp Y (space group P6_3/mmc, ferromagnetic in LAK, unlike the real metal) and fcc Rh (space group Fm-3m)."], "values": {"formation energy": -0.86}, "minus_measured": {"formation energy": -0.071}, "volume_above_measured_percent": 6.3, "magnetic_order": "none"}, {"method": "MS2", "program": "VASP 6.6.1", "notes": ["Its formation energy is from hcp Y (space group P6_3/mmc, ferromagnetic in MS2, unlike the real metal) and fcc Rh (space group Fm-3m)."], "values": {"formation energy": -0.764}, "minus_measured": {"formation energy": 0.025}, "volume_above_measured_percent": 0.2, "magnetic_order": "none"}, {"method": "revTPSS", "program": "VASP 6.6.1", "notes": ["In our tests this functional took one or more elements, which it isn't run on, to energies that seem too low by over 0.1 eV per atom. A compound could do the same."], "values": {"formation energy": -0.757}, "minus_measured": {"formation energy": 0.032}, "volume_above_measured_percent": -0.8, "magnetic_order": "none"}, {"method": "r²SCAN", "program": "our DFT code", "notes": ["Its formation energy is from hcp Y (space group P6_3/mmc, ferromagnetic in r²SCAN, unlike the real metal; the moments lower it by about 40 meV per atom) and fcc Rh (space group Fm-3m)."], "values": {"formation energy": -0.874, "cohesive energy": 5.65}, "minus_measured": {"formation energy": -0.085, "cohesive energy": -0.21}, "volume_above_measured_percent": 0.8, "magnetic_order": "none", "vCPU_hours": 0.056, "longest_run": "Our DFT code, r²SCAN relaxation (2 atoms, 2,916 k-points, spin-polarised, 4 steps): 12 s on 4 vCPUs (Intel Xeon)"}, {"method": "r²SCAN", "program": "VASP 6.6.1", "notes": ["Its formation energy is from hcp Y (space group P6_3/mmc, ferromagnetic in r²SCAN, unlike the real metal; the moments lower it by about 40 meV per atom) and fcc Rh (space group Fm-3m)."], "values": {"formation energy": -0.874, "cohesive energy": 5.65}, "minus_measured": {"formation energy": -0.085, "cohesive energy": -0.21}, "volume_above_measured_percent": 1.0, "magnetic_order": "none"}, {"method": "r²SCAN", "program": "ABINIT 10.8.3", "notes": ["Its formation energy is from hcp Y (space group P6_3/mmc, ferromagnetic in r²SCAN, unlike the real metal; the moments lower it by about 40 meV per atom) and fcc Rh (space group Fm-3m)."], "values": {"formation energy": -0.881}, "minus_measured": {"formation energy": -0.092}, "volume_above_measured_percent": 0.9, "magnetic_order": "none"}, {"method": "r²SCAN+D3", "program": "our DFT code", "notes": ["Its formation energy is from hcp Y (space group P6_3/mmc, ferromagnetic in r²SCAN+D3, unlike the real metal; the moments lower it by about 40 meV per atom) and fcc Rh (space group Fm-3m)."], "values": {"formation energy": -0.881}, "minus_measured": {"formation energy": -0.092}, "volume_above_measured_percent": -0.9, "magnetic_order": "none", "vCPU_hours": 0.038, "longest_run": "Our DFT code, r²SCAN+D3 relaxation (2 atoms, 2,916 k-points, spin-polarised, 4 steps): 6 s on 4 vCPUs (AMD EPYC)"}, {"method": "r²SCAN+D4", "program": "our DFT code", "notes": ["Its formation energy is from hcp Y (space group P6_3/mmc, ferromagnetic in r²SCAN+D4, unlike the real metal; the moments lower it by about 40 meV per atom) and fcc Rh (space group Fm-3m)."], "values": {"formation energy": -0.858}, "minus_measured": {"formation energy": -0.069}, "volume_above_measured_percent": -0.2, "magnetic_order": "none", "vCPU_hours": 0.039, "longest_run": "Our DFT code, r²SCAN+D4 relaxation (2 atoms, 2,916 k-points, spin-polarised, 4 steps): 7 s on 4 vCPUs (AMD EPYC)"}, {"method": "r²SCAN+rVV10", "program": "our DFT code", "notes": ["Its formation energy is from hcp Y (space group P6_3/mmc, ferromagnetic in r²SCAN+rVV10, unlike the real metal; the moments lower it by about 40 meV per atom) and fcc Rh (space group Fm-3m)."], "values": {"formation energy": -0.862, "cohesive energy": 5.95}, "minus_measured": {"formation energy": -0.073, "cohesive energy": 0.09}, "volume_above_measured_percent": -0.4, "magnetic_order": "none", "vCPU_hours": 0.037, "longest_run": "Our DFT code, r²SCAN+rVV10 relaxation (2 atoms, 2,916 k-points, spin-polarised, 4 steps): 6 s on 4 vCPUs (AMD EPYC)"}, {"method": "SCAN", "program": "VASP 6.6.1", "notes": ["Its formation energy is from hcp Y (space group P6_3/mmc, ferromagnetic in SCAN, unlike the real metal) and fcc Rh (space group Fm-3m)."], "values": {"formation energy": -0.93}, "minus_measured": {"formation energy": -0.141}, "volume_above_measured_percent": -0.3, "magnetic_order": "none"}], "hybrid functionals": [{"method": "B3LYP", "program": "our DFT code", "notes": ["Its formation energy is from hcp Y (space group P6_3/mmc, antiferromagnetic in the lowest state that our search found in B3LYP, unlike the real metal) and fcc Rh (space group Fm-3m)."], "values": {"formation energy": -1.162}, "minus_measured": {"formation energy": -0.373}, "volume_above_measured_percent": 4.1, "magnetic_order": "none", "vCPU_hours": 1.2, "longest_run": "Our DFT code, B3LYP relaxation (2 atoms, 1,024 k-points, 5 steps): 97 s on 16 vCPUs (Intel Xeon)"}, {"method": "HSE06", "program": "our DFT code", "notes": ["Its formation energy is from hcp Y (space group P6_3/mmc, ferromagnetic in the lowest state that our search found in HSE06, unlike the real metal; the moments lower it by about 50 meV per atom) and fcc Rh (space group Fm-3m)."], "values": {"formation energy": -1.014}, "minus_measured": {"formation energy": -0.225}, "volume_above_measured_percent": 0.2, "magnetic_order": "none", "vCPU_hours": 0.73, "longest_run": "Our DFT code, HSE06 relaxation (2 atoms, 1,024 k-points, 4 steps): 51 s on 16 vCPUs (AMD EPYC)"}, {"method": "HSE06", "program": "VASP 6.6.1", "values": {"formation energy": -0.997}, "minus_measured": {"formation energy": -0.208}, "volume_above_measured_percent": 0.9, "magnetic_order": "ferromagnetic, too faint to trust", "notes_on_the_results": {"notes": ["Its formation energy is from hcp Y (space group P6_3/mmc, ferromagnetic in the lowest state that our search found in HSE06, unlike the real metal; the moments lower it by about 50 meV per atom) and fcc Rh (space group Fm-3m, ferromagnetic in the lowest state that our search found in HSE06, unlike the real metal)."]}}, {"method": "HSE06+D3", "program": "our DFT code", "notes": ["Its formation energy is from hcp Y (space group P6_3/mmc, antiferromagnetic in the lowest state that our search found in HSE06+D3, unlike the real metal) and fcc Rh (space group Fm-3m)."], "values": {"formation energy": -1.066}, "minus_measured": {"formation energy": -0.277}, "volume_above_measured_percent": -4.9, "magnetic_order": "none", "vCPU_hours": 1.2, "longest_run": "Our DFT code, HSE06+D3 relaxation (2 atoms, 1,024 k-points, 5 steps): 2.7 min on 16 vCPUs (Intel Xeon)"}, {"method": "HSEsol", "program": "our DFT code", "notes": ["Its formation energy is from hcp Y (space group P6_3/mmc, ferromagnetic in the lowest state that our search found in HSEsol, unlike the real metal) and fcc Rh (space group Fm-3m)."], "values": {"formation energy": -1.013}, "minus_measured": {"formation energy": -0.224}, "volume_above_measured_percent": -2.6, "magnetic_order": "none", "vCPU_hours": 1.1, "longest_run": "Our DFT code, HSEsol relaxation (2 atoms, 1,024 k-points, 5 steps): 88 s on 16 vCPUs (AMD EPYC)"}, {"method": "PBE0", "program": "our DFT code", "notes": ["Its formation energy is from hcp Y (space group P6_3/mmc, ferromagnetic in the lowest state that our search found in PBE0, unlike the real metal) and fcc Rh (space group Fm-3m)."], "values": {"formation energy": -1.042}, "minus_measured": {"formation energy": -0.253}, "volume_above_measured_percent": 0.3, "magnetic_order": "none", "vCPU_hours": 1.1, "longest_run": "Our DFT code, PBE0 single point (2 atoms, 1,024 k-points, spin-polarised): 71 s on 16 vCPUs (AMD EPYC)"}, {"method": "r²SCAN0", "program": "our DFT code", "notes": ["Its formation energy is from hcp Y (space group P6_3/mmc, antiferromagnetic in the lowest state that our search found in r²SCAN0, unlike the real metal) and fcc Rh (space group Fm-3m)."], "values": {"formation energy": -1.088}, "minus_measured": {"formation energy": -0.299}, "volume_above_measured_percent": 0.6, "magnetic_order": "ferromagnetic", "vCPU_hours": 2.2, "longest_run": "Our DFT code, r²SCAN0 single point (2 atoms, 1,024 k-points, spin-polarised): 2.4 min on 16 vCPUs (Intel Xeon)"}, {"method": "r²SCANh", "program": "our DFT code", "notes": ["Its formation energy is from hcp Y (space group P6_3/mmc, ferromagnetic in the lowest state that our search found in r²SCANh, unlike the real metal; the moments lower it by about 75 meV per atom) and fcc Rh (space group Fm-3m)."], "values": {"formation energy": -0.959}, "minus_measured": {"formation energy": -0.17}, "volume_above_measured_percent": 0.6, "magnetic_order": "ferromagnetic", "vCPU_hours": 1.7, "longest_run": "Our DFT code, r²SCANh relaxation (2 atoms, 1,024 k-points, spin-polarised, 4 steps): 2.2 min on 16 vCPUs (Intel Xeon)"}], "the RPA": [{"method": "RPA", "program": "VASP 6.6.1", "structure_from": "r²SCAN", "uncertainty_of_the_calculation": {"formation energy": 0.05, "cohesive energy": 0.19}, "notes": ["The RPA's orbitals, r²SCAN's and not PBEsol's, were chosen here partly because they matched measured energies and volumes slightly better, in tests that may have included this crystal."], "values": {"formation energy": -0.85, "cohesive energy": 5.81}, "minus_measured": {"formation energy": -0.06, "cohesive energy": -0.05}}]}, "without_a_value": [{"methods": ["AM05 in VASP"], "why": "Our set-up doesn't run it."}, {"methods": ["optB88-vdW in VASP"], "why": "Our set-up doesn't run it."}, {"methods": ["r²SCAN-L in VASP"], "why": "Our set-up doesn't run it."}, {"methods": ["OFR2 in VASP"], "why": "Our set-up doesn't run it."}, {"methods": ["AFQMC on cohesion, on r²SCAN in our DFT code"], "why": "Our set-up doesn't run it: As it's set up here, AFQMC walks closed shells at one k-point, so it takes only an insulator without moments, and this crystal isn't one."}, {"methods": ["diffusion Monte Carlo on cohesion, on r²SCAN in our DFT code"], "why": "Our set-up doesn't run it: As it's set up here, diffusion Monte Carlo takes only an insulator without moments, and this crystal isn't one."}]}